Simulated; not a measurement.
{"formula": "Ca2MgSi2O7", "space_group": "P-42_1m", "property": "formation and cohesive energy", "units": {"formation energy": "eV per atom", "cohesive energy": "eV per atom"}, "notes": ["A measured enthalpy of formation is usually for about 298 K, and from the elements in their standard states. It includes zero-point motion and the heat that the compound and its elements take up from 0 K, which a calculated formation energy leaves out.", "The starting structure is a calculated one from the Materials Project, with 24 atoms in the primitive cell.", "A method without structure_from relaxed the crystal itself. Its time sums all of its runs on this crystal, with any search of magnetic orders. A method with structure_from starts from that ground state, whose runs its time leaves out, and so does one with relaxed_again_from, which then relaxes the crystal by its own method. Runs on elements and free atoms, which many crystals share, are mostly left out too. Machines differ, so like runs' times can differ severalfold. K-points are counted before symmetry."], "measured": [{"quantity": "enthalpy of formation", "value": -3.339, "conditions": "by solution calorimetry, taken here to be of the form with space group P-42_1m", "source": "quoted by Hemingway et al., The Canadian Mineralogist, 1986"}, {"quantity": "cohesive energy", "value": 6.06, "conditions": "as an enthalpy, which we made from the first enthalpy of formation above and the elements' measured enthalpies of atomisation at 298 K", "source": "for the elements, Cox et al., CODATA Key Values for Thermodynamics, 1989", "remark": "Vibrations, and the free atoms' spin–orbit coupling, usually put such a value below the cohesive energy that is calculated without them, most of all with light or with heavy elements."}], "calculated": {"the local density approximation": [{"method": "LDA", "program": "our DFT code", "notes": ["Its PAW files were made for PBE, and in tests two programs' LDA formation energies typically differed by 0.01 eV per atom, and by 0.02 in oxides."], "values": {"formation energy": -3.299}, "minus_measured": {"formation energy": 0.04}, "vCPU_hours": 0.16, "longest_run": "Our DFT code, LDA relaxation (24 atoms, 45 k-points, 7 steps): 48 s on 4 vCPUs (AMD EPYC)"}], "GGAs": [{"method": "BLYP", "program": "our DFT code", "values": {"formation energy": -3.098}, "minus_measured": {"formation energy": 0.241}, "vCPU_hours": 0.24, "longest_run": "Our DFT code, BLYP relaxation (24 atoms, 45 k-points, 10 steps): 1.8 min on 4 vCPUs (Intel Xeon)"}, {"method": "PBE", "program": "our DFT code", "values": {"formation energy": -2.957}, "minus_measured": {"formation energy": 0.382}, "vCPU_hours": 0.21, "longest_run": "Our DFT code, PBE relaxation (24 atoms, 45 k-points, 9 steps): 90 s on 4 vCPUs (Intel Xeon)"}, {"method": "PBEsol", "program": "our DFT code", "values": {"formation energy": -3.028}, "minus_measured": {"formation energy": 0.311}, "vCPU_hours": 0.19, "longest_run": "Our DFT code, PBEsol relaxation (24 atoms, 45 k-points, 7 steps): 49 s on 4 vCPUs (AMD EPYC)"}, {"method": "revPBE", "program": "our DFT code", "values": {"formation energy": -2.816}, "minus_measured": {"formation energy": 0.523}, "vCPU_hours": 0.23, "longest_run": "Our DFT code, revPBE relaxation (24 atoms, 45 k-points, 9 steps): 69 s on 4 vCPUs (AMD EPYC)"}, {"method": "RPBE", "program": "our DFT code", "values": {"formation energy": -2.806}, "minus_measured": {"formation energy": 0.533}, "vCPU_hours": 0.22, "longest_run": "Our DFT code, RPBE relaxation (24 atoms, 45 k-points, 9 steps): 70 s on 4 vCPUs (AMD EPYC)"}], "GGAs with dispersion forces": [{"method": "BEEF-vdW", "program": "VASP 6.6.1", "values": {"formation energy": -3.017}, "minus_measured": {"formation energy": 0.322}}, {"method": "optB86b-vdW", "program": "VASP 6.6.1", "values": {"formation energy": -3.129}, "minus_measured": {"formation energy": 0.21}}, {"method": "optB88-vdW", "program": "VASP 6.6.1", "values": {"formation energy": -3.214}, "minus_measured": {"formation energy": 0.125}}, {"method": "PBE+D3", "program": "our DFT code", "values": {"formation energy": -3.037}, "minus_measured": {"formation energy": 0.302}, "vCPU_hours": 0.21, "longest_run": "Our DFT code, PBE+D3 relaxation (24 atoms, 45 k-points, 7 steps): 68 s on 4 vCPUs (Intel Xeon)"}, {"method": "rev-vdW-DF2", "program": "VASP 6.6.1", "values": {"formation energy": -3.12}, "minus_measured": {"formation energy": 0.219}}, {"method": "revPBE+D3", "program": "our DFT code", "values": {"formation energy": -2.97}, "minus_measured": {"formation energy": 0.369}, "vCPU_hours": 0.21, "longest_run": "Our DFT code, revPBE+D3 relaxation (24 atoms, 45 k-points, 7 steps): 54 s on 4 vCPUs (AMD EPYC)"}, {"method": "rVV10", "program": "VASP 6.6.1", "values": {"formation energy": -3.127}, "minus_measured": {"formation energy": 0.212}}, {"method": "vdW-DF-cx", "program": "VASP 6.6.1", "values": {"formation energy": -3.074}, "minus_measured": {"formation energy": 0.265}}, {"method": "vdW-DF2", "program": "VASP 6.6.1", "values": {"formation energy": -3.249}, "minus_measured": {"formation energy": 0.09}}, {"method": "vdW-DF3-opt2", "program": "VASP 6.6.1", "values": {"formation energy": -3.151}, "minus_measured": {"formation energy": 0.188}}], "meta-GGAs": [{"method": "LAK", "program": "VASP 6.6.1", "values": {"formation energy": -3.225}, "minus_measured": {"formation energy": 0.114}}, {"method": "MS2", "program": "VASP 6.6.1", "values": {"formation energy": -3.036}, "minus_measured": {"formation energy": 0.303}}, {"method": "revTPSS", "program": "VASP 6.6.1", "notes": ["In our tests this functional took one or more elements, which it isn't run on, to energies that seem too low by over 0.1 eV per atom. A compound could do the same."], "values": {"formation energy": -3.015}, "minus_measured": {"formation energy": 0.324}}, {"method": "r²SCAN", "program": "our DFT code", "values": {"formation energy": -3.221, "cohesive energy": 6.15}, "minus_measured": {"formation energy": 0.118, "cohesive energy": 0.09}, "vCPU_hours": 0.19, "longest_run": "Our DFT code, r²SCAN single point (24 atoms, 45 k-points, spin-polarised): 37 s on 4 vCPUs (AMD EPYC)"}, {"method": "r²SCAN", "program": "VASP 6.6.1", "values": {"formation energy": -3.226, "cohesive energy": 6.13}, "minus_measured": {"formation energy": 0.113, "cohesive energy": 0.07}}, {"method": "r²SCAN+D3", "program": "our DFT code", "values": {"formation energy": -3.262}, "minus_measured": {"formation energy": 0.077}, "vCPU_hours": 0.31, "longest_run": "Our DFT code, r²SCAN+D3 single point (24 atoms, 45 k-points, spin-polarised): 65 s on 4 vCPUs (Intel Xeon)"}, {"method": "r²SCAN+D4", "program": "our DFT code", "values": {"formation energy": -3.259}, "minus_measured": {"formation energy": 0.08}, "vCPU_hours": 0.26, "longest_run": "Our DFT code, r²SCAN+D4 single point (24 atoms, 45 k-points, spin-polarised): 47 s on 4 vCPUs (AMD EPYC)"}, {"method": "r²SCAN+rVV10", "program": "our DFT code", "values": {"formation energy": -3.264, "cohesive energy": 6.25}, "minus_measured": {"formation energy": 0.075, "cohesive energy": 0.19}, "vCPU_hours": 0.43, "longest_run": "Our DFT code, r²SCAN+rVV10 single point (24 atoms, 45 k-points, spin-polarised): 77 s on 4 vCPUs (Intel Xeon)"}, {"method": "SCAN", "program": "VASP 6.6.1", "values": {"formation energy": -3.248}, "minus_measured": {"formation energy": 0.091}}], "hybrid functionals": [{"method": "B3LYP", "program": "our DFT code", "values": {"formation energy": -3.243}, "minus_measured": {"formation energy": 0.096}, "vCPU_hours": 1.3, "longest_run": "Our DFT code, B3LYP relaxation (24 atoms, 12 k-points, 7 steps): 3.2 min on 16 vCPUs (Intel Xeon)"}, {"method": "HSE06", "program": "our DFT code", "values": {"formation energy": -3.075}, "minus_measured": {"formation energy": 0.264}, "vCPU_hours": 1.1, "longest_run": "Our DFT code, HSE06 relaxation (24 atoms, 12 k-points, 6 steps): 1.8 min on 16 vCPUs (AMD EPYC)"}, {"method": "HSE06+D3", "program": "our DFT code", "values": {"formation energy": -3.161}, "minus_measured": {"formation energy": 0.178}, "vCPU_hours": 1.6, "longest_run": "Our DFT code, HSE06+D3 relaxation (24 atoms, 12 k-points, 5 steps): 3.9 min on 16 vCPUs (Intel Xeon)"}, {"method": "HSEsol", "program": "our DFT code", "values": {"formation energy": -3.149}, "minus_measured": {"formation energy": 0.19}, "vCPU_hours": 0.99, "longest_run": "Our DFT code, HSEsol relaxation (24 atoms, 12 k-points, 5 steps): 2.3 min on 16 vCPUs (Intel Xeon)"}, {"method": "PBE0", "program": "our DFT code", "values": {"formation energy": -3.088}, "minus_measured": {"formation energy": 0.251}, "vCPU_hours": 1.6, "longest_run": "Our DFT code, PBE0 relaxation (24 atoms, 12 k-points, 5 steps): 4.5 min on 16 vCPUs (Intel Xeon)"}, {"method": "r²SCAN0", "program": "our DFT code", "values": {"formation energy": -3.27}, "minus_measured": {"formation energy": 0.069}, "vCPU_hours": 1.4, "longest_run": "Our DFT code, r²SCAN0 relaxation (24 atoms, 12 k-points, 7 steps): 3.9 min on 16 vCPUs (AMD EPYC)"}, {"method": "r²SCANh", "program": "our DFT code", "values": {"formation energy": -3.242}, "minus_measured": {"formation energy": 0.097}, "vCPU_hours": 0.9, "longest_run": "Our DFT code, r²SCANh relaxation (24 atoms, 12 k-points, 6 steps): 2.2 min on 16 vCPUs (Intel Xeon)"}]}, "without_a_value": [{"methods": ["AM05 in VASP"], "why": "It ran, and gave no value of this that we count. Its report says: Elemental O couldn't be calculated in AM05, so there is no formation energy."}, {"methods": ["OFR2 in VASP"], "why": "Our set-up doesn't run it."}]}